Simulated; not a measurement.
{"formula": "ZrSiO4", "space_group": "I4_1/amd", "property": "permittivity and refractive index", "units": {}, "notes": ["An index that is measured with visible or near-infrared light lies above its long-wavelength limit, and the more so the nearer the light is to the gap.", "The starting structure is a measured one from the Crystallography Open Database, with 12 atoms in the primitive cell.", "A method without structure_from relaxed the crystal itself. Its time sums all of its runs on this crystal, with any search of magnetic orders. A method with structure_from starts from that ground state, whose runs its time leaves out, and so does one with relaxed_again_from, which then relaxes the crystal by its own method. Runs on elements and free atoms, which many crystals share, are mostly left out too. Machines differ, so like runs' times can differ severalfold. K-points are counted before symmetry."], "measured": [{"quantity": "refractive index along c", "value": 1.983, "conditions": "for visible light polarised along c", "source": "assessed by Fleischer et al., U.S. Geological Survey Bulletin 1627, 1984"}, {"quantity": "refractive index in the basal plane", "value": 1.925, "conditions": "for visible light polarised in the basal plane", "source": "assessed by Fleischer et al., U.S. Geological Survey Bulletin 1627, 1984"}], "calculated": {"the local density approximation": [{"method": "LDA, of the electrons alone, at long wavelengths", "program": "our DFT code", "structure_from": "LDA", "calculation": "the dielectric response", "qualified_as": {"refractive index along c": "not at the measured wavelength", "refractive index in the basal plane": "not at the measured wavelength"}, "values": {"refractive index along c": 2.07, "refractive index in the basal plane": 2.02}, "vCPU_hours": 0.077, "longest_run": "Our DFT code, LDA DFPT Γ-point phonons, permittivity and Born charges with their ground state (12 atoms, 4×4×4 k-mesh, 4×4×4 k-mesh for the field's response in a reduced basis): 69 s on 4 vCPUs (Intel Xeon)"}], "GGAs": [{"method": "BLYP, of the electrons alone, at long wavelengths", "program": "our DFT code", "structure_from": "BLYP", "calculation": "the dielectric response", "qualified_as": {"refractive index along c": "not at the measured wavelength", "refractive index in the basal plane": "not at the measured wavelength"}, "values": {"refractive index along c": 2.07, "refractive index in the basal plane": 2.01}, "vCPU_hours": 0.09, "longest_run": "Our DFT code, BLYP DFPT Γ-point phonons, permittivity and Born charges with their ground state (12 atoms, 4×4×4 k-mesh, 4×4×4 k-mesh for the field's response in a reduced basis): 81 s on 4 vCPUs (Intel Xeon)"}, {"method": "PBE, of the electrons alone, at long wavelengths", "program": "our DFT code", "structure_from": "PBE", "calculation": "the dielectric response", "qualified_as": {"refractive index along c": "not at the measured wavelength", "refractive index in the basal plane": "not at the measured wavelength"}, "values": {"refractive index along c": 2.08, "refractive index in the basal plane": 2.02}, "vCPU_hours": 0.066, "longest_run": "Our DFT code, PBE DFPT Γ-point phonons, permittivity and Born charges with their ground state (12 atoms, 4×4×4 k-mesh, 4×4×4 k-mesh for the field's response in a reduced basis): 59 s on 4 vCPUs (AMD EPYC)"}, {"method": "PBEsol, of the electrons alone, at long wavelengths", "program": "our DFT code", "structure_from": "PBEsol", "calculation": "the dielectric response", "qualified_as": {"refractive index along c": "not at the measured wavelength", "refractive index in the basal plane": "not at the measured wavelength"}, "values": {"refractive index along c": 2.09, "refractive index in the basal plane": 2.03}, "vCPU_hours": 0.077, "longest_run": "Our DFT code, PBEsol DFPT Γ-point phonons, permittivity and Born charges with their ground state (12 atoms, 4×4×4 k-mesh, 4×4×4 k-mesh for the field's response in a reduced basis): 69 s on 4 vCPUs (Intel Xeon)"}, {"method": "PBEsol, on the structure from r²SCAN, of the electrons alone, at long wavelengths", "program": "our DFT code", "structure_from": "r²SCAN", "calculation": "the electrons' response", "qualified_as": {"refractive index along c": "not at the measured wavelength", "refractive index in the basal plane": "not at the measured wavelength"}, "values": {"refractive index along c": 2.08, "refractive index in the basal plane": 2.03}, "vCPU_hours": 0.039, "longest_run": "Our DFT code, PBEsol DFPT permittivity and Born charges with their ground state (12 atoms, 4×4×4 k-mesh, 4×4×4 k-mesh for the field's response in a reduced basis): 33 s on 4 vCPUs (Intel Xeon)"}, {"method": "revPBE, of the electrons alone, at long wavelengths", "program": "our DFT code", "structure_from": "revPBE", "calculation": "the dielectric response", "qualified_as": {"refractive index along c": "not at the measured wavelength", "refractive index in the basal plane": "not at the measured wavelength"}, "values": {"refractive index along c": 2.08, "refractive index in the basal plane": 2.02}, "vCPU_hours": 0.24, "longest_run": "Our DFT code, revPBE DFPT Γ-point phonons, permittivity and Born charges with their ground state (12 atoms, 4×4×4 k-mesh, 4×4×4 k-mesh for the field's response in a reduced basis): 3.5 min on 4 vCPUs (Intel Xeon)"}, {"method": "RPBE, of the electrons alone, at long wavelengths", "program": "our DFT code", "structure_from": "RPBE", "calculation": "the dielectric response", "qualified_as": {"refractive index along c": "not at the measured wavelength", "refractive index in the basal plane": "not at the measured wavelength"}, "values": {"refractive index along c": 2.09, "refractive index in the basal plane": 2.02}, "vCPU_hours": 0.081, "longest_run": "Our DFT code, RPBE DFPT Γ-point phonons, permittivity and Born charges with their ground state (12 atoms, 4×4×4 k-mesh, 4×4×4 k-mesh for the field's response in a reduced basis): 73 s on 4 vCPUs (Intel Xeon)"}], "GGAs with dispersion forces": [{"method": "PBE+D3, of the electrons alone, at long wavelengths", "program": "our DFT code", "structure_from": "PBE+D3", "calculation": "the dielectric response", "qualified_as": {"refractive index along c": "not at the measured wavelength", "refractive index in the basal plane": "not at the measured wavelength"}, "values": {"refractive index along c": 2.08, "refractive index in the basal plane": 2.02}, "vCPU_hours": 0.086, "longest_run": "Our DFT code, PBE+D3 DFPT Γ-point phonons, permittivity and Born charges with their ground state (12 atoms, 4×4×4 k-mesh, 4×4×4 k-mesh for the field's response in a reduced basis): 77 s on 4 vCPUs (AMD EPYC)"}, {"method": "revPBE+D3, of the electrons alone, at long wavelengths", "program": "our DFT code", "structure_from": "revPBE+D3", "calculation": "the dielectric response", "qualified_as": {"refractive index along c": "not at the measured wavelength", "refractive index in the basal plane": "not at the measured wavelength"}, "values": {"refractive index along c": 2.07, "refractive index in the basal plane": 2.02}, "vCPU_hours": 0.072, "longest_run": "Our DFT code, revPBE+D3 DFPT Γ-point phonons, permittivity and Born charges with their ground state (12 atoms, 4×4×4 k-mesh, 4×4×4 k-mesh for the field's response in a reduced basis): 65 s on 4 vCPUs (Intel Xeon)"}], "meta-GGAs": [{"method": "r²SCAN with independent particles and r²SCAN's gap, at 589 nm", "program": "our DFT code", "structure_from": "r²SCAN", "calculation": "an absorption spectrum", "qualified_as": {"refractive index": "a mean over directions"}, "values": {"refractive index": 2.01}, "vCPU_hours": 0.073, "longest_run": "Our DFT code, r²SCAN single point with independent-particle optics (12 atoms, 5×5×5 k-mesh, 42 empty bands): 59 s on 4 vCPUs (Intel Xeon)", "time_is_shared_with": ["r²SCAN with independent particles and r²SCAN's gap, at long wavelengths"]}, {"method": "r²SCAN with independent particles and r²SCAN's gap, at long wavelengths", "program": "our DFT code", "structure_from": "r²SCAN", "calculation": "an absorption spectrum", "qualified_as": {"refractive index": "a mean over directions; not at the measured wavelength"}, "values": {"refractive index": 1.97}, "vCPU_hours": 0.073, "longest_run": "Our DFT code, r²SCAN single point with independent-particle optics (12 atoms, 5×5×5 k-mesh, 42 empty bands): 59 s on 4 vCPUs (Intel Xeon)", "time_is_shared_with": ["r²SCAN with independent particles and r²SCAN's gap, at 589 nm"]}, {"method": "r²SCAN+D3, of the electrons alone, at long wavelengths", "program": "our DFT code", "structure_from": "r²SCAN+D3", "calculation": "the dielectric response", "qualified_as": {"refractive index along c": "not at the measured wavelength", "refractive index in the basal plane": "not at the measured wavelength"}, "values": {"refractive index along c": 2.0, "refractive index in the basal plane": 1.95}, "vCPU_hours": 1.1, "longest_run": "Our DFT code, r²SCAN+D3 DFPT Γ-point phonons, permittivity and Born charges with their ground state (12 atoms, 4×4×4 k-mesh): 4.3 min on 16 vCPUs (Intel Xeon)"}, {"method": "r²SCAN, of the electrons alone, at long wavelengths", "program": "our DFT code", "structure_from": "r²SCAN", "calculation": "the dielectric response", "qualified_as": {"refractive index along c": "not at the measured wavelength", "refractive index in the basal plane": "not at the measured wavelength"}, "values": {"refractive index along c": 2.0, "refractive index in the basal plane": 1.95}, "vCPU_hours": 0.2, "longest_run": "Our DFT code, r²SCAN DFPT Γ-point phonons, permittivity and Born charges with their ground state (12 atoms, 4×4×4 k-mesh): 44 s on 16 vCPUs (AMD EPYC)"}, {"method": "r²SCAN, of the electrons alone, at long wavelengths", "program": "VASP 6.6.1", "structure_from": "r²SCAN", "calculation": "the dielectric response", "qualified_as": {"refractive index along c": "not at the measured wavelength", "refractive index in the basal plane": "not at the measured wavelength"}, "notes": ["VASP calculated the response to a field from finite fields, and the vibrations at Γ from displacements in r²SCAN, for the crystal as our DFT code relaxed it."], "values": {"refractive index along c": 2.0, "refractive index in the basal plane": 1.95}}, {"method": "r²SCAN, of the electrons alone, at long wavelengths", "program": "our DFT code", "structure_from": "r²SCAN+rVV10", "calculation": "the dielectric response", "qualified_as": {"refractive index along c": "not at the measured wavelength", "refractive index in the basal plane": "not at the measured wavelength"}, "values": {"refractive index along c": 2.0, "refractive index in the basal plane": 1.95}, "vCPU_hours": 1.2, "longest_run": "Our DFT code, r²SCAN+rVV10 finite-difference Γ-point phonons with their ground state (12 atoms, 4×4×4 k-mesh): 4.3 min on 16 vCPUs (Intel Xeon)"}, {"method": "r²SCAN, of the electrons alone, at long wavelengths", "program": "our DFT code", "structure_from": "r²SCAN+D4", "calculation": "the dielectric response", "qualified_as": {"refractive index along c": "not at the measured wavelength", "refractive index in the basal plane": "not at the measured wavelength"}, "values": {"refractive index along c": 2.0, "refractive index in the basal plane": 1.95}, "vCPU_hours": 0.13, "longest_run": "Our DFT code, r²SCAN DFPT permittivity and Born charges with their ground state (12 atoms, 4×4×4 k-mesh): 39 s on 4 vCPUs (Intel Xeon)"}, {"method": "r²SCAN, on the structure from r²SCAN, of the electrons alone, at long wavelengths", "program": "our DFT code", "structure_from": "r²SCAN", "calculation": "the electrons' response", "qualified_as": {"refractive index along c": "not at the measured wavelength", "refractive index in the basal plane": "not at the measured wavelength"}, "values": {"refractive index along c": 2.0, "refractive index in the basal plane": 1.95}, "vCPU_hours": 0.052, "longest_run": "Our DFT code, r²SCAN DFPT permittivity and Born charges with their ground state (12 atoms, 4×4×4 k-mesh): 45 s on 4 vCPUs (AMD EPYC)"}], "hybrid functionals": [{"method": "B3LYP, of the electrons alone, at long wavelengths", "program": "our DFT code", "structure_from": "B3LYP", "calculation": "the dielectric response", "qualified_as": {"refractive index along c": "not at the measured wavelength", "refractive index in the basal plane": "not at the measured wavelength"}, "values": {"refractive index along c": 1.96, "refractive index in the basal plane": 1.9}, "vCPU_hours": 1.4, "longest_run": "Our DFT code, B3LYP DFPT Γ-point phonons with their ground state (12 atoms, 4×4×4 k-mesh): 4.3 min on 16 vCPUs (Intel Xeon)"}, {"method": "HSE06+D3, of the electrons alone, at long wavelengths", "program": "our DFT code", "structure_from": "HSE06+D3", "calculation": "the dielectric response", "qualified_as": {"refractive index along c": "not at the measured wavelength", "refractive index in the basal plane": "not at the measured wavelength"}, "values": {"refractive index along c": 1.95, "refractive index in the basal plane": 1.9}, "vCPU_hours": 3.4, "longest_run": "Our DFT code, HSE06+D3 DFPT Γ-point phonons with their ground state (12 atoms, 4×4×4 k-mesh): 7.2 min on 16 vCPUs (AMD EPYC)"}, {"method": "HSE06, of the electrons alone, at long wavelengths", "program": "our DFT code", "structure_from": "HSE06", "calculation": "the dielectric response", "qualified_as": {"refractive index along c": "not at the measured wavelength", "refractive index in the basal plane": "not at the measured wavelength"}, "values": {"refractive index along c": 1.96, "refractive index in the basal plane": 1.9}, "vCPU_hours": 5.3, "longest_run": "Our DFT code, HSE06 DFPT Γ-point phonons with their ground state (12 atoms, 4×4×4 k-mesh): 11 min on 16 vCPUs (Intel Xeon)"}, {"method": "HSE06, on the structure from r²SCAN, of the electrons alone, at long wavelengths", "program": "our DFT code", "structure_from": "r²SCAN", "calculation": "the electrons' response", "qualified_as": {"refractive index along c": "not at the measured wavelength", "refractive index in the basal plane": "not at the measured wavelength"}, "values": {"refractive index along c": 1.96, "refractive index in the basal plane": 1.9}, "vCPU_hours": 1.3, "longest_run": "Our DFT code, HSE06 DFPT permittivity and Born charges with their ground state (12 atoms, 3×3×3 k-mesh, 4×4×4 k-mesh for the field's response in a reduced basis, 3×3×3 k-mesh for the exact exchange in that response): 4.0 min on 16 vCPUs (Intel Xeon)"}, {"method": "HSEsol, of the electrons alone, at long wavelengths", "program": "our DFT code", "structure_from": "HSEsol", "calculation": "the dielectric response", "qualified_as": {"refractive index along c": "not at the measured wavelength", "refractive index in the basal plane": "not at the measured wavelength"}, "values": {"refractive index along c": 1.96, "refractive index in the basal plane": 1.91}, "vCPU_hours": 4.4, "longest_run": "Our DFT code, HSEsol DFPT permittivity and Born charges with their ground state (12 atoms, 3×3×3 k-mesh, 4×4×4 k-mesh for the field's response in a reduced basis, 3×3×3 k-mesh for the exact exchange in that response): 9.2 min on 16 vCPUs (AMD EPYC)"}, {"method": "PBE0, of the electrons alone, at long wavelengths", "program": "our DFT code", "structure_from": "PBE0", "calculation": "the dielectric response", "qualified_as": {"refractive index along c": "not at the measured wavelength", "refractive index in the basal plane": "not at the measured wavelength"}, "values": {"refractive index along c": 1.95, "refractive index in the basal plane": 1.89}, "vCPU_hours": 2.7, "longest_run": "Our DFT code, PBE0 DFPT Γ-point phonons with their ground state (12 atoms, 4×4×4 k-mesh): 7.3 min on 16 vCPUs (AMD EPYC)"}, {"method": "r²SCAN with independent particles and HSE06's gap, at 589 nm", "program": "our DFT code", "structure_from": "r²SCAN", "calculation": "an absorption spectrum", "qualified_as": {"refractive index": "a mean over directions"}, "values": {"refractive index": 1.91}, "vCPU_hours": 0.17, "longest_run": "Our DFT code, r²SCAN single point with independent-particle optics (12 atoms, 5×5×5 k-mesh, 42 empty bands): 40 s on 4 vCPUs (Intel Xeon)", "time_is_shared_with": ["r²SCAN with independent particles and HSE06's gap, at long wavelengths"]}, {"method": "r²SCAN with independent particles and HSE06's gap, at long wavelengths", "program": "our DFT code", "structure_from": "r²SCAN", "calculation": "an absorption spectrum", "qualified_as": {"refractive index": "a mean over directions; not at the measured wavelength"}, "values": {"refractive index": 1.89}, "vCPU_hours": 0.17, "longest_run": "Our DFT code, r²SCAN single point with independent-particle optics (12 atoms, 5×5×5 k-mesh, 42 empty bands): 40 s on 4 vCPUs (Intel Xeon)", "time_is_shared_with": ["r²SCAN with independent particles and HSE06's gap, at 589 nm"]}, {"method": "r²SCAN0, of the electrons alone, at long wavelengths", "program": "our DFT code", "structure_from": "r²SCAN0", "calculation": "the dielectric response", "qualified_as": {"refractive index along c": "not at the measured wavelength", "refractive index in the basal plane": "not at the measured wavelength"}, "values": {"refractive index along c": 1.91, "refractive index in the basal plane": 1.86}, "vCPU_hours": 2.1, "longest_run": "Our DFT code, r²SCAN0 DFPT Γ-point phonons with their ground state (12 atoms, 4×4×4 k-mesh): 5.2 min on 16 vCPUs (Intel Xeon)"}, {"method": "r²SCANh, of the electrons alone, at long wavelengths", "program": "our DFT code", "structure_from": "r²SCANh", "calculation": "the dielectric response", "qualified_as": {"refractive index along c": "not at the measured wavelength", "refractive index in the basal plane": "not at the measured wavelength"}, "values": {"refractive index along c": 1.96, "refractive index in the basal plane": 1.91}, "vCPU_hours": 3.0, "longest_run": "Our DFT code, r²SCANh DFPT Γ-point phonons with their ground state (12 atoms, 4×4×4 k-mesh): 9.4 min on 16 vCPUs (Intel Xeon)"}], "GW and the Bethe–Salpeter equation": [{"method": "r²SCAN with independent particles and G₀W₀'s gap, at 589 nm", "program": "our DFT code", "structure_from": "r²SCAN", "calculation": "an absorption spectrum", "qualified_as": {"refractive index": "a mean over directions"}, "notes": ["A shift to G₀W₀'s gap, with no excitons to draw the absorption back down, tends to make the index and its dispersion too low, most where the gap is wide."], "values": {"refractive index": 1.86}, "vCPU_hours": 0.82, "longest_run": "Our DFT code, G₀W₀@r²SCAN quasiparticle energies with their ground state (12 atoms, 4×4×4 k-mesh, 338 bands, 100 eV screening cutoff): 4.3 min on 4 vCPUs (Intel Xeon)", "time_is_shared_with": ["r²SCAN with independent particles and G₀W₀'s gap, at long wavelengths"]}, {"method": "r²SCAN with independent particles and G₀W₀'s gap, at long wavelengths", "program": "our DFT code", "structure_from": "r²SCAN", "calculation": "an absorption spectrum", "qualified_as": {"refractive index": "a mean over directions; not at the measured wavelength"}, "notes": ["A shift to G₀W₀'s gap, with no excitons to draw the absorption back down, tends to make the index and its dispersion too low, most where the gap is wide."], "values": {"refractive index": 1.84}, "vCPU_hours": 0.82, "longest_run": "Our DFT code, G₀W₀@r²SCAN quasiparticle energies with their ground state (12 atoms, 4×4×4 k-mesh, 338 bands, 100 eV screening cutoff): 4.3 min on 4 vCPUs (Intel Xeon)", "time_is_shared_with": ["r²SCAN with independent particles and G₀W₀'s gap, at 589 nm"]}]}}